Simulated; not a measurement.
{"formula": "PbO2", "space_group": "P4_2/mnm", "property": "formation and cohesive energy", "units": {"formation energy": "eV per atom", "cohesive energy": "eV per atom"}, "notes": ["A measured enthalpy of formation is usually for about 298 K, and from the elements in their standard states. It includes zero-point motion and the heat that the compound and its elements take up from 0 K, which a calculated formation energy leaves out.", "The measured volume is a single paper's, mostly at room temperature, and other papers' can differ from it by 1 or 2%.", "The starting structure is a measured one from the Crystallography Open Database, with 6 atoms in the primitive cell.", "A method without structure_from relaxed the crystal itself. Its time sums all of its runs on this crystal, with any search of magnetic orders. A method with structure_from starts from that ground state, whose runs its time leaves out, and so does one with relaxed_again_from, which then relaxes the crystal by its own method. Runs on elements and free atoms, which many crystals share, are mostly left out too. Machines differ, so like runs' times can differ severalfold. K-points are counted before symmetry."], "measured": [{"quantity": "enthalpy of formation", "value": -0.948, "conditions": "at room temperature, taken here to be of the form with space group P4_2/mnm", "source": "quoted by Friedrich et al., arXiv:1811.08952, 2018"}, {"quantity": "cohesive energy", "value": 3.34, "conditions": "as an enthalpy, which we made from the first enthalpy of formation above and the elements' measured enthalpies of atomisation at 298 K", "source": "for the elements, Cox et al., CODATA Key Values for Thermodynamics, 1989", "remark": "Vibrations, and the free atoms' spin–orbit coupling, usually put such a value below the cohesive energy that is calculated without them, most of all with light or with heavy elements."}], "calculated": {"learned potentials": [{"method": "MACE-MPA-0 (a learned potential that was trained on PBE), at its own relaxed structure and not DFT's", "program": "UPET 0.3.1; MACE 0.3.16; ASE 3.30", "values": {"formation energy": -0.764}, "minus_measured": {"formation energy": 0.184}, "vCPU_hours": 0.5, "longest_run": "The learned potentials MACE-MPA-0, PET-MAD, PET-OMat and PET-OMATPES, relaxation in each (64 atoms): 65 s on 4 vCPUs (Intel Xeon)", "time_is_shared_with": ["PET-MAD", "PET-OMATPES", "PET-OMat"]}, {"method": "PET-MAD (a learned potential that was trained on r²SCAN), at its own relaxed structure and not DFT's", "program": "UPET 0.3.1; MACE 0.3.16; ASE 3.30", "values": {"formation energy": -0.968}, "minus_measured": {"formation energy": -0.02}, "vCPU_hours": 0.5, "longest_run": "The learned potentials MACE-MPA-0, PET-MAD, PET-OMat and PET-OMATPES, relaxation in each (64 atoms): 65 s on 4 vCPUs (Intel Xeon)", "time_is_shared_with": ["PET-OMATPES", "PET-OMat", "MACE-MPA-0"]}, {"method": "PET-OMat (a learned potential that was trained on PBE), at its own relaxed structure and not DFT's", "program": "UPET 0.3.1; MACE 0.3.16; ASE 3.30", "values": {"formation energy": -0.82}, "minus_measured": {"formation energy": 0.128}, "vCPU_hours": 0.5, "longest_run": "The learned potentials MACE-MPA-0, PET-MAD, PET-OMat and PET-OMATPES, relaxation in each (64 atoms): 65 s on 4 vCPUs (Intel Xeon)", "time_is_shared_with": ["PET-MAD", "PET-OMATPES", "MACE-MPA-0"]}, {"method": "PET-OMATPES (a learned potential that was trained on r²SCAN), at its own relaxed structure and not DFT's", "program": "UPET 0.3.1; MACE 0.3.16; ASE 3.30", "values": {"formation energy": -0.945}, "minus_measured": {"formation energy": 0.003}, "vCPU_hours": 0.5, "longest_run": "The learned potentials MACE-MPA-0, PET-MAD, PET-OMat and PET-OMATPES, relaxation in each (64 atoms): 65 s on 4 vCPUs (Intel Xeon)", "time_is_shared_with": ["PET-MAD", "PET-OMat", "MACE-MPA-0"]}], "the local density approximation": [{"method": "LDA", "program": "our DFT code", "notes": ["Its PAW files were made for PBE, and in tests two programs' LDA formation energies typically differed by 0.01 eV per atom, and by 0.02 in oxides."], "values": {"formation energy": -1.104}, "minus_measured": {"formation energy": -0.156}, "volume_above_measured_percent": -0.8, "vCPU_hours": 0.071, "longest_run": "Our DFT code, LDA single point with band energies (6 atoms, 300 k-points, bands at 777 k-points): 15 s on 4 vCPUs (Intel Xeon)"}], "GGAs": [{"method": "BLYP", "program": "our DFT code", "values": {"formation energy": -0.799}, "minus_measured": {"formation energy": 0.149}, "volume_above_measured_percent": 11.5, "vCPU_hours": 0.093, "longest_run": "Our DFT code, BLYP single point with band energies (6 atoms, 448 k-points, bands at 679 k-points): 17 s on 4 vCPUs (Intel Xeon)"}, {"method": "PBE", "program": "VASP 6.6.1", "values": {"formation energy": -0.78}, "minus_measured": {"formation energy": 0.168}, "volume_above_measured_percent": 7.1}, {"method": "PBE", "program": "our DFT code", "values": {"formation energy": -0.792}, "minus_measured": {"formation energy": 0.156}, "volume_above_measured_percent": 6.7, "vCPU_hours": 0.081, "longest_run": "Our DFT code, PBE single point with band energies (6 atoms, 504 k-points, bands at 721 k-points): 17 s on 4 vCPUs (Intel Xeon)"}, {"method": "PBEsol", "program": "our DFT code", "values": {"formation energy": -0.875}, "minus_measured": {"formation energy": 0.073}, "volume_above_measured_percent": 2.3, "vCPU_hours": 0.094, "longest_run": "Our DFT code, PBEsol single point with band energies (6 atoms, 504 k-points, bands at 250 k-points): 9 s on 4 vCPUs (Intel Xeon)"}, {"method": "PBEsol", "program": "VASP 6.6.1", "values": {"formation energy": -0.868}, "minus_measured": {"formation energy": 0.08}, "volume_above_measured_percent": 2.6}, {"method": "revPBE", "program": "our DFT code", "values": {"formation energy": -0.649}, "minus_measured": {"formation energy": 0.299}, "volume_above_measured_percent": 9.2, "vCPU_hours": 0.082, "longest_run": "Our DFT code, revPBE single point with band energies (6 atoms, 504 k-points, bands at 701 k-points): 16 s on 4 vCPUs (Intel Xeon)"}, {"method": "RPBE", "program": "our DFT code", "values": {"formation energy": -0.646}, "minus_measured": {"formation energy": 0.302}, "volume_above_measured_percent": 10.2, "vCPU_hours": 0.088, "longest_run": "Our DFT code, RPBE single point with band energies (6 atoms, 504 k-points, bands at 701 k-points): 17 s on 4 vCPUs (Intel Xeon)"}], "GGAs with dispersion forces": [{"method": "BEEF-vdW", "program": "VASP 6.6.1", "values": {"formation energy": -0.796}, "minus_measured": {"formation energy": 0.152}, "volume_above_measured_percent": 8.8}, {"method": "optB86b-vdW", "program": "VASP 6.6.1", "values": {"formation energy": -0.928}, "minus_measured": {"formation energy": 0.02}, "volume_above_measured_percent": 4.5}, {"method": "optB88-vdW", "program": "VASP 6.6.1", "values": {"formation energy": -0.969}, "minus_measured": {"formation energy": -0.021}, "volume_above_measured_percent": 5.8}, {"method": "PBE+D3", "program": "our DFT code", "values": {"formation energy": -0.862}, "minus_measured": {"formation energy": 0.086}, "volume_above_measured_percent": 4.4, "vCPU_hours": 0.08, "longest_run": "Our DFT code, PBE+D3 single point with band energies (6 atoms, 504 k-points, bands at 743 k-points): 15 s on 4 vCPUs (Intel Xeon)"}, {"method": "rev-vdW-DF2", "program": "VASP 6.6.1", "values": {"formation energy": -0.91}, "minus_measured": {"formation energy": 0.038}, "volume_above_measured_percent": 4.9}, {"method": "revPBE+D3", "program": "our DFT code", "values": {"formation energy": -0.788}, "minus_measured": {"formation energy": 0.16}, "volume_above_measured_percent": 4.7, "vCPU_hours": 0.092, "longest_run": "Our DFT code, revPBE+D3 single point with band energies (6 atoms, 504 k-points, bands at 743 k-points): 17 s on 4 vCPUs (Intel Xeon)"}, {"method": "rVV10", "program": "VASP 6.6.1", "values": {"formation energy": -0.951}, "minus_measured": {"formation energy": -0.003}, "volume_above_measured_percent": 8.3}, {"method": "vdW-DF-cx", "program": "VASP 6.6.1", "values": {"formation energy": -0.882}, "minus_measured": {"formation energy": 0.066}, "volume_above_measured_percent": 3.4}, {"method": "vdW-DF2", "program": "VASP 6.6.1", "values": {"formation energy": -0.962}, "minus_measured": {"formation energy": -0.014}, "volume_above_measured_percent": 14.3}, {"method": "vdW-DF3-opt2", "program": "VASP 6.6.1", "values": {"formation energy": -0.944}, "minus_measured": {"formation energy": 0.004}, "volume_above_measured_percent": 4.4}, {"method": "BEEF-vdW, with its ensemble's spread", "program": "VASP 6.6.1", "relaxed_again_from": "r²SCAN", "uncertainty_of_the_calculation": {"formation energy": 0.19}, "values": {"formation energy": -0.796}, "minus_measured": {"formation energy": 0.152}}], "meta-GGAs": [{"method": "LAK", "program": "VASP 6.6.1", "values": {"formation energy": -0.944}, "minus_measured": {"formation energy": 0.004}, "volume_above_measured_percent": 5.1}, {"method": "MS2", "program": "VASP 6.6.1", "values": {"formation energy": -0.846}, "minus_measured": {"formation energy": 0.102}, "volume_above_measured_percent": 2.3}, {"method": "revTPSS", "program": "VASP 6.6.1", "notes": ["In our tests this functional took one or more elements, which it isn't run on, to energies that seem too low by over 0.1 eV per atom. A compound could do the same."], "values": {"formation energy": -0.819}, "minus_measured": {"formation energy": 0.129}, "volume_above_measured_percent": 4.1}, {"method": "r²SCAN", "program": "our DFT code", "values": {"formation energy": -0.964, "cohesive energy": 3.8}, "minus_measured": {"formation energy": -0.016, "cohesive energy": 0.46}, "volume_above_measured_percent": 1.6, "vCPU_hours": 0.087, "longest_run": "Our DFT code, r²SCAN single point with density of states (6 atoms, 250 k-points, 2,000-point k-mesh for the density of states): 20 s on 4 vCPUs (AMD EPYC 7R43)"}, {"method": "r²SCAN", "program": "VASP 6.6.1", "values": {"formation energy": -0.95, "cohesive energy": 3.76}, "minus_measured": {"formation energy": -0.002, "cohesive energy": 0.42}, "volume_above_measured_percent": 2.0}, {"method": "r²SCAN", "program": "ABINIT 10.8.3", "notes": ["With this program's PAW files, the formation energies of some oxides, nitrides and fluorides lay 0.04 to 0.07 eV per atom from another program's in tests."], "values": {"formation energy": -0.926}, "minus_measured": {"formation energy": 0.022}, "volume_above_measured_percent": 2.4}, {"method": "r²SCAN+D3", "program": "our DFT code", "values": {"formation energy": -1.0}, "minus_measured": {"formation energy": -0.052}, "volume_above_measured_percent": 0.7, "vCPU_hours": 0.12, "longest_run": "Our DFT code, r²SCAN+D3 single point (6 atoms, 980 k-points): 12 s on 4 vCPUs (Intel Xeon)"}, {"method": "r²SCAN+D4", "program": "our DFT code", "values": {"formation energy": -1.013}, "minus_measured": {"formation energy": -0.065}, "volume_above_measured_percent": 0.9, "vCPU_hours": 0.1, "longest_run": "Our DFT code, r²SCAN+D4 single point (6 atoms, 980 k-points): 11 s on 4 vCPUs (Intel Xeon)"}, {"method": "r²SCAN+rVV10", "program": "our DFT code", "values": {"formation energy": -1.026, "cohesive energy": 3.96}, "minus_measured": {"formation energy": -0.078, "cohesive energy": 0.62}, "volume_above_measured_percent": 0.5, "vCPU_hours": 0.13, "longest_run": "Our DFT code, r²SCAN+rVV10 relaxation (6 atoms, 192 k-points, 6 steps): 11 s on 4 vCPUs (Intel Xeon)"}, {"method": "SCAN", "program": "VASP 6.6.1", "values": {"formation energy": -0.836}, "minus_measured": {"formation energy": 0.112}, "volume_above_measured_percent": 1.8}, {"method": "r²SCAN+rVV10, corrected for spin–orbit coupling", "program": "our DFT code", "structure_from": "r²SCAN+rVV10", "spin_orbit_shift_from": {"formation energy": "r²SCAN+rVV10+SOC in our DFT code", "cohesive energy": "r²SCAN+rVV10+SOC in our DFT code"}, "values": {"formation energy": -0.941}, "minus_measured": {"formation energy": 0.007}, "vCPU_hours": 0.11, "longest_run": "Our DFT code, r²SCAN+rVV10+SOC single point with density of states (6 atoms, 250 k-points, 2,000-point k-mesh for the density of states): 22 s on 16 vCPUs (Intel Xeon)"}, {"method": "r²SCAN, corrected for spin–orbit coupling", "program": "our DFT code", "structure_from": "r²SCAN", "spin_orbit_shift_from": {"formation energy": "r²SCAN+SOC in our DFT code", "cohesive energy": "r²SCAN+SOC in our DFT code"}, "values": {"formation energy": -0.877}, "minus_measured": {"formation energy": 0.071}, "vCPU_hours": 0.049, "H100_GPU_hours": 0.00081, "longest_run": "Our DFT code, r²SCAN+SOC single point with density of states (6 atoms, 250 k-points, 2,000-point k-mesh for the density of states): 44 s on 4 vCPUs (AMD EPYC 9R45)"}], "hybrid functionals": [{"method": "B3LYP", "program": "our DFT code", "values": {"formation energy": -0.802}, "minus_measured": {"formation energy": 0.146}, "volume_above_measured_percent": 3.9, "vCPU_hours": 0.55, "longest_run": "Our DFT code, B3LYP relaxation (6 atoms, 128 k-points, 6 steps): 44 s on 16 vCPUs (AMD EPYC)"}, {"method": "HSE06", "program": "our DFT code", "values": {"formation energy": -0.747}, "minus_measured": {"formation energy": 0.201}, "volume_above_measured_percent": -0.1, "vCPU_hours": 0.38, "longest_run": "Our DFT code, HSE06 relaxation (6 atoms, 128 k-points, 6 steps): 17 s on 16 vCPUs (AMD EPYC)"}, {"method": "HSE06", "program": "VASP 6.6.1", "values": {"formation energy": -0.786}, "minus_measured": {"formation energy": 0.162}, "volume_above_measured_percent": -0.7}, {"method": "HSE06+D3", "program": "our DFT code", "values": {"formation energy": -0.814}, "minus_measured": {"formation energy": 0.134}, "volume_above_measured_percent": -2.3, "vCPU_hours": 0.35, "longest_run": "Our DFT code, HSE06 single point with band energies (6 atoms, 250 k-points, bands at 8 k-points): 19 s on 16 vCPUs (Intel Xeon)"}, {"method": "HSEsol", "program": "our DFT code", "values": {"formation energy": -0.829}, "minus_measured": {"formation energy": 0.119}, "volume_above_measured_percent": -2.6, "vCPU_hours": 0.54, "longest_run": "Our DFT code, HSEsol relaxation (6 atoms, 128 k-points, 5 steps): 39 s on 16 vCPUs (AMD EPYC)"}, {"method": "PBE0", "program": "our DFT code", "values": {"formation energy": -0.77}, "minus_measured": {"formation energy": 0.178}, "volume_above_measured_percent": -0.3, "vCPU_hours": 0.4, "longest_run": "Our DFT code, PBE0 relaxation (6 atoms, 128 k-points, 6 steps): 27 s on 16 vCPUs (Intel Xeon)"}, {"method": "r²SCAN0", "program": "our DFT code", "values": {"formation energy": -0.888}, "minus_measured": {"formation energy": 0.06}, "volume_above_measured_percent": -2.5, "vCPU_hours": 0.37, "longest_run": "Our DFT code, r²SCAN0 relaxation (6 atoms, 128 k-points, 6 steps): 31 s on 16 vCPUs (AMD EPYC)"}, {"method": "r²SCANh", "program": "our DFT code", "values": {"formation energy": -0.927}, "minus_measured": {"formation energy": 0.021}, "volume_above_measured_percent": -0.1, "vCPU_hours": 0.32, "longest_run": "Our DFT code, r²SCANh relaxation (6 atoms, 128 k-points, 7 steps): 28 s on 16 vCPUs (AMD EPYC)"}, {"method": "HSE06, corrected for spin–orbit coupling", "program": "our DFT code", "structure_from": "HSE06", "spin_orbit_shift_from": {"formation energy": "r²SCAN+SOC in our DFT code"}, "values": {"formation energy": -0.661}, "minus_measured": {"formation energy": 0.287}, "vCPU_hours": 0.91, "longest_run": "Our DFT code, HSE06+SOC single point with band energies (6 atoms, 250 k-points, bands at 3 k-points): 2.0 min on 16 vCPUs (Intel Xeon)"}], "the RPA": [{"method": "RPA", "program": "VASP 6.6.1", "structure_from": "r²SCAN", "uncertainty_of_the_calculation": {"formation energy": 0.03, "cohesive energy": 0.06}, "notes": ["The RPA's orbitals, r²SCAN's and not PBEsol's, were chosen here partly because they matched measured energies and volumes slightly better, in tests that may have included this crystal."], "values": {"formation energy": -0.94, "cohesive energy": 3.58}, "minus_measured": {"formation energy": 0.01, "cohesive energy": 0.24}}]}, "without_a_value": [{"methods": ["AM05 in VASP"], "why": "It ran, and gave no value of this that we count. Its report says: Elemental O couldn't be calculated in AM05, so there is no formation energy."}, {"methods": ["r²SCAN-L in VASP"], "why": "Our set-up doesn't run it."}, {"methods": ["OFR2 in VASP"], "why": "Our set-up doesn't run it."}, {"methods": ["AFQMC on cohesion, on r²SCAN in our DFT code"], "why": "Our set-up doesn't run it: As it's set up here, AFQMC walks closed shells at one k-point, so it takes only an insulator without moments, and this crystal isn't one."}, {"methods": ["diffusion Monte Carlo on cohesion, on r²SCAN in our DFT code"], "why": "Our set-up doesn't run it: As it's set up here, diffusion Monte Carlo takes only an insulator without moments, and this crystal isn't one."}]}